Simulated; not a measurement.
{"formula": "Nd2Zr2O7", "space_group": "Fd-3m", "property": "cell", "units": {"volume": "Å³ per atom", "a": "Å"}, "notes": ["The measured volume is a single paper's, mostly at room temperature, and other papers' can differ from it by 1 or 2%.", "A calculated cell leaves out zero-point and thermal expansion, unless its method names them.", "The starting structure is a measured one from the Crystallography Open Database, with 22 atoms in the primitive cell.", "Our PAW files hold the 4f electrons of Nd in the core, as those of a trivalent ion, so its 4f moments and levels are left out unless a method treats that shell by name.", "A method without structure_from relaxed the crystal itself. Its time sums all of its runs on this crystal, with any search of magnetic orders. A method with structure_from starts from that ground state, whose runs its time leaves out, and so does one with relaxed_again_from, which then relaxes the crystal by its own method. Runs on elements and free atoms, which many crystals share, are mostly left out too. Machines differ, so like runs' times can differ severalfold. K-points are counted before symmetry."], "measured": [{"quantity": "volume", "value": 13.86, "conditions": "at an unlisted temperature", "source": "Physica Status Solidi, Sectio B: Basic Research 101, 765, 1980; COD 1530978"}, {"quantity": "a", "value": 10.684, "conditions": "at an unlisted temperature", "source": "Physica Status Solidi, Sectio B: Basic Research 101, 765, 1980; COD 1530978"}], "calculated": {"the local density approximation": [{"method": "LDA", "program": "our DFT code", "values": {"volume": 13.38, "a": 10.56}, "minus_measured": {"volume": -0.48, "a": -0.124}, "volume_above_measured_percent": -3.5, "vCPU_hours": 0.082, "longest_run": "Our DFT code, LDA relaxation (22 atoms, 3×3×3 k-mesh, 5 steps): 34 s on 4 vCPUs (AMD EPYC)"}], "GGAs": [{"method": "BLYP", "program": "our DFT code", "values": {"volume": 14.61, "a": 10.873}, "minus_measured": {"volume": 0.75, "a": 0.189}, "volume_above_measured_percent": 5.4, "vCPU_hours": 0.098, "longest_run": "Our DFT code, BLYP relaxation (22 atoms, 3×3×3 k-mesh, 6 steps): 45 s on 4 vCPUs (AMD EPYC)"}, {"method": "PBE", "program": "our DFT code", "values": {"volume": 14.17, "a": 10.764}, "minus_measured": {"volume": 0.31, "a": 0.08}, "volume_above_measured_percent": 2.3, "vCPU_hours": 0.092, "longest_run": "Our DFT code, PBE relaxation (22 atoms, 3×3×3 k-mesh, 5 steps): 40 s on 4 vCPUs (AMD EPYC)"}, {"method": "PBEsol", "program": "our DFT code", "values": {"volume": 13.71, "a": 10.645}, "minus_measured": {"volume": -0.15, "a": -0.039}, "volume_above_measured_percent": -1.1, "vCPU_hours": 0.071, "longest_run": "Our DFT code, PBEsol relaxation (22 atoms, 3×3×3 k-mesh, 4 steps): 22 s on 4 vCPUs (AMD EPYC)"}, {"method": "revPBE", "program": "our DFT code", "values": {"volume": 14.41, "a": 10.824}, "minus_measured": {"volume": 0.55, "a": 0.14}, "volume_above_measured_percent": 4.0, "vCPU_hours": 0.089, "longest_run": "Our DFT code, revPBE relaxation (22 atoms, 3×3×3 k-mesh, 5 steps): 32 s on 4 vCPUs (AMD EPYC)"}, {"method": "RPBE", "program": "our DFT code", "values": {"volume": 14.5, "a": 10.847}, "minus_measured": {"volume": 0.64, "a": 0.163}, "volume_above_measured_percent": 4.6, "vCPU_hours": 0.084, "longest_run": "Our DFT code, RPBE relaxation (22 atoms, 3×3×3 k-mesh, 5 steps): 32 s on 4 vCPUs (AMD EPYC)"}], "GGAs with dispersion forces": [{"method": "BEEF-vdW", "program": "VASP 6.6.1", "values": {"volume": 14.3, "a": 10.796}, "minus_measured": {"volume": 0.44, "a": 0.112}, "volume_above_measured_percent": 3.2}, {"method": "optB86b-vdW", "program": "VASP 6.6.1", "values": {"volume": 13.92, "a": 10.7}, "minus_measured": {"volume": 0.06, "a": 0.016}, "volume_above_measured_percent": 0.4}, {"method": "optB88-vdW", "program": "VASP 6.6.1", "values": {"volume": 14.06, "a": 10.736}, "minus_measured": {"volume": 0.2, "a": 0.052}, "volume_above_measured_percent": 1.5}, {"method": "PBE+D3", "program": "our DFT code", "values": {"volume": 13.93, "a": 10.703}, "minus_measured": {"volume": 0.07, "a": 0.019}, "volume_above_measured_percent": 0.5, "vCPU_hours": 0.097, "longest_run": "Our DFT code, PBE+D3 relaxation (22 atoms, 3×3×3 k-mesh, 5 steps): 43 s on 4 vCPUs (AMD EPYC)"}, {"method": "rev-vdW-DF2", "program": "VASP 6.6.1", "values": {"volume": 13.95, "a": 10.707}, "minus_measured": {"volume": 0.09, "a": 0.023}, "volume_above_measured_percent": 0.6}, {"method": "revPBE+D3", "program": "our DFT code", "values": {"volume": 13.95, "a": 10.707}, "minus_measured": {"volume": 0.09, "a": 0.023}, "volume_above_measured_percent": 0.7, "vCPU_hours": 0.097, "longest_run": "Our DFT code, revPBE+D3 relaxation (22 atoms, 3×3×3 k-mesh, 5 steps): 43 s on 4 vCPUs (AMD EPYC)"}, {"method": "rVV10", "program": "VASP 6.6.1", "values": {"volume": 14.33, "a": 10.805}, "minus_measured": {"volume": 0.47, "a": 0.121}, "volume_above_measured_percent": 3.4}, {"method": "vdW-DF-cx", "program": "VASP 6.6.1", "values": {"volume": 13.79, "a": 10.667}, "minus_measured": {"volume": -0.07, "a": -0.017}, "volume_above_measured_percent": -0.5}, {"method": "vdW-DF2", "program": "VASP 6.6.1", "values": {"volume": 14.85, "a": 10.933}, "minus_measured": {"volume": 0.99, "a": 0.249}, "volume_above_measured_percent": 7.2}, {"method": "vdW-DF3-opt2", "program": "VASP 6.6.1", "values": {"volume": 13.89, "a": 10.693}, "minus_measured": {"volume": 0.03, "a": 0.009}, "volume_above_measured_percent": 0.3}], "meta-GGAs": [{"method": "LAK", "program": "VASP 6.6.1", "values": {"volume": 14.31, "a": 10.8}, "minus_measured": {"volume": 0.45, "a": 0.116}, "volume_above_measured_percent": 3.3}, {"method": "MS2", "program": "VASP 6.6.1", "values": {"volume": 13.8, "a": 10.669}, "minus_measured": {"volume": -0.06, "a": -0.015}, "volume_above_measured_percent": -0.4}, {"method": "revTPSS", "program": "VASP 6.6.1", "values": {"volume": 13.95, "a": 10.709}, "minus_measured": {"volume": 0.09, "a": 0.025}, "volume_above_measured_percent": 0.7}, {"method": "r²SCAN", "program": "our DFT code", "values": {"volume": 13.96, "a": 10.709}, "minus_measured": {"volume": 0.1, "a": 0.025}, "volume_above_measured_percent": 0.7, "vCPU_hours": 0.057, "longest_run": "Our DFT code, r²SCAN single point (22 atoms, 3×3×3 k-mesh, spin-polarised): 13 s on 4 vCPUs (Intel Xeon)"}, {"method": "r²SCAN", "program": "VASP 6.6.1", "values": {"volume": 13.94, "a": 10.706}, "minus_measured": {"volume": 0.08, "a": 0.022}, "volume_above_measured_percent": 0.6}, {"method": "r²SCAN+D3", "program": "our DFT code", "values": {"volume": 13.85, "a": 10.682}, "minus_measured": {"volume": -0.01, "a": -0.002}, "volume_above_measured_percent": 0.0, "vCPU_hours": 0.098, "longest_run": "Our DFT code, r²SCAN+D3 relaxation (22 atoms, 3×3×3 k-mesh, 5 steps): 29 s on 4 vCPUs (AMD EPYC)"}, {"method": "r²SCAN+D4", "program": "our DFT code", "values": {"volume": 13.88, "a": 10.689}, "minus_measured": {"volume": 0.02, "a": 0.005}, "volume_above_measured_percent": 0.2, "vCPU_hours": 0.099, "longest_run": "Our DFT code, r²SCAN+D4 relaxation (22 atoms, 3×3×3 k-mesh, 5 steps): 31 s on 4 vCPUs (AMD EPYC)"}, {"method": "r²SCAN+rVV10", "program": "our DFT code", "values": {"volume": 13.85, "a": 10.681}, "minus_measured": {"volume": -0.01, "a": -0.003}, "volume_above_measured_percent": -0.1, "vCPU_hours": 0.091, "longest_run": "Our DFT code, r²SCAN+rVV10 relaxation (22 atoms, 3×3×3 k-mesh, 5 steps): 17 s on 4 vCPUs (AMD EPYC)"}, {"method": "SCAN", "program": "VASP 6.6.1", "values": {"volume": 13.88, "a": 10.69}, "minus_measured": {"volume": 0.02, "a": 0.006}, "volume_above_measured_percent": 0.2}], "hybrid functionals": [{"method": "B3LYP", "program": "our DFT code", "values": {"volume": 14.25, "a": 10.783}, "minus_measured": {"volume": 0.39, "a": 0.099}, "volume_above_measured_percent": 2.8, "vCPU_hours": 0.32, "longest_run": "Our DFT code, B3LYP relaxation (22 atoms, 2×2×2 k-mesh, 4 steps): 41 s on 16 vCPUs (AMD EPYC)"}, {"method": "HSE06", "program": "our DFT code", "values": {"volume": 13.86, "a": 10.685}, "minus_measured": {"volume": 0.0, "a": 0.001}, "volume_above_measured_percent": 0.0, "vCPU_hours": 0.47, "longest_run": "Our DFT code, HSE06 relaxation (22 atoms, 2×2×2 k-mesh, 4 steps): 63 s on 16 vCPUs (Intel Xeon)"}, {"method": "HSE06+D3", "program": "our DFT code", "values": {"volume": 13.57, "a": 10.608}, "minus_measured": {"volume": -0.29, "a": -0.076}, "volume_above_measured_percent": -2.1, "vCPU_hours": 0.5, "longest_run": "Our DFT code, HSE06+D3 relaxation (22 atoms, 2×2×2 k-mesh, 4 steps): 73 s on 16 vCPUs (Intel Xeon)"}, {"method": "HSEsol", "program": "our DFT code", "values": {"volume": 13.56, "a": 10.607}, "minus_measured": {"volume": -0.3, "a": -0.077}, "volume_above_measured_percent": -2.2, "vCPU_hours": 0.5, "longest_run": "Our DFT code, HSEsol relaxation (22 atoms, 2×2×2 k-mesh, 5 steps): 75 s on 16 vCPUs (Intel Xeon)"}, {"method": "PBE0", "program": "our DFT code", "values": {"volume": 13.87, "a": 10.686}, "minus_measured": {"volume": 0.01, "a": 0.002}, "volume_above_measured_percent": 0.1, "vCPU_hours": 0.62, "longest_run": "Our DFT code, PBE0 relaxation (22 atoms, 2×2×2 k-mesh, 4 steps): 77 s on 16 vCPUs (Intel Xeon)"}, {"method": "r²SCAN0", "program": "our DFT code", "values": {"volume": 13.78, "a": 10.665}, "minus_measured": {"volume": -0.08, "a": -0.019}, "volume_above_measured_percent": -0.5, "vCPU_hours": 0.37, "longest_run": "Our DFT code, r²SCAN0 relaxation (22 atoms, 2×2×2 k-mesh, 4 steps): 42 s on 16 vCPUs (AMD EPYC)"}, {"method": "r²SCANh", "program": "our DFT code", "values": {"volume": 13.89, "a": 10.691}, "minus_measured": {"volume": 0.03, "a": 0.007}, "volume_above_measured_percent": 0.2, "vCPU_hours": 0.49, "longest_run": "Our DFT code, r²SCANh relaxation (22 atoms, 2×2×2 k-mesh, 4 steps): 74 s on 16 vCPUs (Intel Xeon)"}]}, "without_a_value": [{"methods": ["AM05 in VASP"], "why": "It gave no result. The electrons did not reach self-consistency."}, {"methods": ["OFR2 in VASP"], "why": "Our set-up doesn't run it."}, {"methods": ["r²SCAN-L in VASP"], "why": "Our set-up doesn't run it."}]}